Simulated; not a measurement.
{"formula": "InAs", "space_group": "F-43m", "property": "heat capacity and entropy", "units": {"heat capacity": "J/(K·mol of atoms)", "standard entropy": "J/(K·mol of atoms)"}, "notes": ["A measured heat capacity is at constant pressure, and so tends to lie above one at constant volume. It also includes any share of the spins and of the conduction electrons.", "A measured entropy includes any share of the spins and of the conduction electrons, and what expansion adds, which a value at a fixed volume leaves out.", "The starting structure is a measured one from the Crystallography Open Database, with 2 atoms in the primitive cell.", "A method without structure_from relaxed the crystal itself. Its time sums all of its runs on this crystal, with any search of magnetic orders. A method with structure_from starts from that ground state, whose runs its time leaves out, and so does one with relaxed_again_from, which then relaxes the crystal by its own method. Runs on elements and free atoms, which many crystals share, are mostly left out too. Machines differ, so like runs' times can differ severalfold. K-points are counted before symmetry."], "measured": [{"quantity": "heat capacity", "value": 23.9, "conditions": "at 300 K", "source": "quoted by Nath et al., arXiv:1603.06924, 2016"}, {"quantity": "standard entropy", "value": 37.75, "conditions": "at 298 K, by adiabatic calorimetry", "source": "Yamaguchi et al., Journal of the Japan Institute of Metals and Materials, 1996"}], "calculated": {"learned potentials": [{"method": "PET-MAD", "program": "the learned potential PET-MAD", "relaxed_again_from": "r²SCAN+rVV10", "calculation": "harmonic phonons in a learned potential", "qualified_as": {"heat capacity": "harmonic, at constant volume, on a structure that the potential relaxed and DFT didn't, at 298 K", "standard entropy": "harmonic, on a structure that the potential relaxed and DFT didn't, at 298 K"}, "values": {"heat capacity": 23.8, "standard entropy": 39.1}, "minus_measured": {"heat capacity": -0.1, "standard entropy": 1.4}, "vCPU_hours": 0.033, "longest_run": "phonopy, phonon spectrum and thermal properties from given force constants (2 atoms): 2 s on 4 vCPUs (AMD EPYC)"}, {"method": "PET-MAD, quasi-harmonic to first order, at constant pressure, on a structure that the potential relaxed and DFT didn't, at 300 K", "program": "the learned potential PET-MAD", "relaxed_again_from": "r²SCAN+rVV10", "calculation": "quasi-harmonic phonons in a learned potential", "values": {"heat capacity": 23.9}, "minus_measured": {"heat capacity": 0.0}, "vCPU_hours": 0.056, "longest_run": "The learned potential PET-MAD, relaxation, and quasi-harmonic phonons in supercells (2-atom unit cell): 35 s on 4 vCPUs (AMD EPYC)"}, {"method": "PET-OMAD", "program": "the learned potential PET-OMAD", "relaxed_again_from": "r²SCAN+rVV10", "calculation": "harmonic phonons in a learned potential", "qualified_as": {"heat capacity": "harmonic, at constant volume, on a structure that the potential relaxed and DFT didn't, at 298 K", "standard entropy": "harmonic, on a structure that the potential relaxed and DFT didn't, at 298 K"}, "values": {"heat capacity": 23.8, "standard entropy": 39.1}, "minus_measured": {"heat capacity": -0.1, "standard entropy": 1.4}, "vCPU_hours": 0.024, "longest_run": "phonopy, phonon spectrum and thermal properties from given force constants (2 atoms): 2 s on 4 vCPUs (AMD EPYC)"}, {"method": "PET-OMAD, quasi-harmonic to first order, at constant pressure, on a structure that the potential relaxed and DFT didn't, at 300 K", "program": "the learned potential PET-OMAD", "relaxed_again_from": "r²SCAN+rVV10", "calculation": "quasi-harmonic phonons in a learned potential", "values": {"heat capacity": 23.9}, "minus_measured": {"heat capacity": 0.0}, "vCPU_hours": 0.037, "longest_run": "The learned potential PET-OMAD, relaxation, and quasi-harmonic phonons in supercells (2-atom unit cell): 24 s on 4 vCPUs (AMD EPYC)"}, {"method": "PET-OMat", "program": "the learned potential PET-OMat", "relaxed_again_from": "r²SCAN+rVV10", "calculation": "harmonic phonons in a learned potential", "qualified_as": {"heat capacity": "harmonic, at constant volume, on a structure that the potential relaxed and DFT didn't, at 298 K", "standard entropy": "harmonic, on a structure that the potential relaxed and DFT didn't, at 298 K"}, "values": {"heat capacity": 23.9, "standard entropy": 39.6}, "minus_measured": {"heat capacity": 0.0, "standard entropy": 1.9}, "vCPU_hours": 0.021, "longest_run": "phonopy, phonon dispersion from given force constants (2 atoms): 3 s on 4 vCPUs (AMD EPYC)"}, {"method": "PET-OMat, quasi-harmonic to first order, at constant pressure, on a structure that the potential relaxed and DFT didn't, at 300 K", "program": "the learned potential PET-OMat", "relaxed_again_from": "r²SCAN+rVV10", "calculation": "quasi-harmonic phonons in a learned potential", "values": {"heat capacity": 24.0}, "minus_measured": {"heat capacity": 0.1}, "vCPU_hours": 0.042, "longest_run": "The learned potential PET-OMat, relaxation, and quasi-harmonic phonons in supercells (2-atom unit cell): 27 s on 4 vCPUs (AMD EPYC)"}], "GGAs": [{"method": "PBEsol", "program": "dft", "relaxed_again_from": "r²SCAN+rVV10", "calculation": "harmonic phonons", "qualified_as": {"heat capacity": "harmonic, at constant volume, at 298 K, on the crystal relaxed again in that", "standard entropy": "harmonic, at 298 K, on the crystal relaxed again in that"}, "values": {"heat capacity": 23.8, "standard entropy": 39.2}, "minus_measured": {"heat capacity": -0.1, "standard entropy": 1.5}, "vCPU_hours": 1.2, "longest_run": "PBEsol single point (2 atoms, 16×16×16 k-mesh): 1.8 min on 4 vCPUs (Intel Xeon)"}, {"method": "PBEsol, quasi-harmonic to first order, at constant pressure, with the electrons' part, if any, at 300 K, on the crystal relaxed again in that", "program": "The DFT code; the learned potential PET-OMAD; the learned potential PET-MAD; the learned potential PET-OMat", "relaxed_again_from": "r²SCAN+rVV10", "calculation": "quasi-harmonic phonons", "notes": ["Learned potentials only chose its wavevectors and screened its stability."], "values": {"heat capacity": 23.9}, "minus_measured": {"heat capacity": 0.0}, "vCPU_hours": 2.4, "longest_run": "PBEsol single point (12 atoms, 100 k-points): 90 s on 4 vCPUs (Intel Xeon)"}], "meta-GGAs": [{"method": "r²SCAN+rVV10", "program": "dft", "structure_from": "r²SCAN+rVV10", "calculation": "harmonic phonons", "qualified_as": {"heat capacity": "harmonic, at constant volume, at 298 K", "standard entropy": "harmonic, at 298 K"}, "values": {"heat capacity": 23.7, "standard entropy": 38.4}, "minus_measured": {"heat capacity": -0.2, "standard entropy": 0.6}, "vCPU_hours": 3.3, "longest_run": "r²SCAN+rVV10 single point (8 atoms, 1,024 k-points): 2.9 min on 16 vCPUs (Intel Xeon)", "notes_on_the_results": {"notes": ["The band gap in r²SCAN+rVV10 is too small for Born charges, so the LO–TO splitting is left out near Γ, and the top of each band of modes may be too low."]}}, {"method": "r²SCAN+rVV10, quasi-harmonic to first order, at constant pressure, with the electrons' part, if any, at 300 K", "program": "The DFT code; the learned potential PET-OMAD; the learned potential PET-MAD; the learned potential PET-OMat", "structure_from": "r²SCAN+rVV10", "calculation": "quasi-harmonic phonons", "notes": ["Learned potentials only chose its wavevectors and screened its stability."], "values": {"heat capacity": 23.8}, "minus_measured": {"heat capacity": -0.1}, "vCPU_hours": 11, "longest_run": "r²SCAN+rVV10 single point (12 atoms, 100 k-points): 3.0 min on 16 vCPUs (Intel Xeon)"}]}}